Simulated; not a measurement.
{"formula": "Si2ON2", "space_group": "Cmc2_1", "property": "thermal expansion", "units": {"linear thermal expansion": "10⁻⁶/K"}, "notes": ["The starting structure is a measured one from the Crystallography Open Database, with 10 atoms in the primitive cell.", "A method without structure_from relaxed the crystal itself. Its time sums all of its runs on this crystal, with any search of magnetic orders. A method with structure_from starts from that ground state, whose runs its time leaves out, and so does one with relaxed_again_from, which then relaxes the crystal by its own method. Runs on elements and free atoms, which many crystals share, are mostly left out too. Machines differ, so like runs' times can differ severalfold. K-points are counted before symmetry."], "notes_on_several_methods": [{"methods": "all", "note": "This first-order formula was chosen here over the full quasi-harmonic one because it matched measured expansions better, and this crystal may have been among those compared."}], "measured": [{"quantity": "linear thermal expansion", "value": 2.86, "conditions": "from 293 to 473 K, by differential dilatometry, on a polycrystal sintered with 5% MgO", "source": "Glandus and Boch, Silicates Industriels, 1980"}], "calculated": {"learned potentials": [{"method": "PET-MAD, quasi-harmonic to first order, on a structure that the potential relaxed and DFT didn't, at 300 K", "program": "the learned potential PET-MAD", "relaxed_again_from": "r²SCAN", "calculation": "quasi-harmonic phonons in a learned potential", "qualified_as": {"linear thermal expansion": "a mean over directions"}, "values": {"linear thermal expansion": 0.85}, "minus_measured": {"linear thermal expansion": -2.01}, "vCPU_hours": 0.19, "longest_run": "The learned potential PET-MAD, relaxation, and quasi-harmonic phonons in supercells (10-atom unit cell): 2.5 min on 4 vCPUs (AMD EPYC)", "notes_on_the_results": {"notes": ["The axes are those of its cell in Cmc2_1, with a = 8.89, b = 5.50 and c = 4.87 Å. The values along them are very unsure: the length of our pulls alone can part two equivalent directions by 10 × 10⁻⁶/K, as it did when hcp Zr was treated as orthorhombic. It leaves out electrons, spins, defects, melting and other changes of phase, and any anharmonicity beyond the modes' shift with strain."]}}, {"method": "PET-OMAD, quasi-harmonic to first order, on a structure that the potential relaxed and DFT didn't, at 300 K", "program": "the learned potential PET-OMAD", "relaxed_again_from": "r²SCAN", "calculation": "quasi-harmonic phonons in a learned potential", "qualified_as": {"linear thermal expansion": "a mean over directions"}, "values": {"linear thermal expansion": 1.54}, "minus_measured": {"linear thermal expansion": -1.32}, "vCPU_hours": 0.14, "longest_run": "The learned potential PET-OMAD, relaxation, and quasi-harmonic phonons in supercells (10-atom unit cell): 1.8 min on 4 vCPUs (AMD EPYC)", "notes_on_the_results": {"notes": ["The axes are those of its cell in Cmc2_1, with a = 8.92, b = 5.52 and c = 4.87 Å. The values along them are very unsure: the length of our pulls alone can part two equivalent directions by 10 × 10⁻⁶/K, as it did when hcp Zr was treated as orthorhombic."]}}, {"method": "PET-OMat, quasi-harmonic to first order, on a structure that the potential relaxed and DFT didn't, at 300 K", "program": "the learned potential PET-OMat", "relaxed_again_from": "r²SCAN", "calculation": "quasi-harmonic phonons in a learned potential", "qualified_as": {"linear thermal expansion": "a mean over directions"}, "values": {"linear thermal expansion": 1.94}, "minus_measured": {"linear thermal expansion": -0.92}, "vCPU_hours": 0.24, "longest_run": "The learned potential PET-OMat, relaxation, and quasi-harmonic phonons in supercells (10-atom unit cell): 3.3 min on 4 vCPUs (AMD EPYC)", "notes_on_the_results": {"notes": ["The axes are those of its cell in Cmc2_1, with a = 8.97, b = 5.54 and c = 4.89 Å. The values along them are very unsure: the length of our pulls alone can part two equivalent directions by 10 × 10⁻⁶/K, as it did when hcp Zr was treated as orthorhombic. It leaves out electrons, spins, defects, melting and other changes of phase, and any anharmonicity beyond the modes' shift with strain."]}}], "GGAs": [{"method": "PBEsol, quasi-harmonic to first order, at 300 K, on the crystal relaxed again in that", "program": "The DFT code; the learned potential PET-OMAD; the learned potential PET-MAD; the learned potential PET-OMat", "relaxed_again_from": "r²SCAN", "calculation": "quasi-harmonic phonons", "qualified_as": {"linear thermal expansion": "a mean over directions"}, "notes": ["Learned potentials only chose its wavevectors and screened its stability."], "values": {"linear thermal expansion": 1.08}, "minus_measured": {"linear thermal expansion": -1.78}, "vCPU_hours": 2.2, "longest_run": "PBEsol single point (40 atoms, 24 k-points): 27 s on 4 vCPUs (AMD EPYC)"}], "meta-GGAs": [{"method": "r²SCAN, quasi-harmonic to first order, at 300 K", "program": "The DFT code; the learned potential PET-OMAD; the learned potential PET-MAD; the learned potential PET-OMat", "structure_from": "r²SCAN", "calculation": "quasi-harmonic phonons", "qualified_as": {"linear thermal expansion": "a mean over directions"}, "notes": ["Learned potentials only chose its wavevectors and screened its stability."], "values": {"linear thermal expansion": 1.08}, "minus_measured": {"linear thermal expansion": -1.78}, "vCPU_hours": 4.1, "longest_run": "r²SCAN single point (40 atoms, 24 k-points): 18 s on 16 vCPUs (Intel Xeon)"}]}}